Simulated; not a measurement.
{"formula": "BaLa2ZnO5", "space_group": "I4/mcm", "property": "cell", "units": {"volume": "Å³ per atom", "a": "Å", "c": "Å"}, "notes": ["The measured volume is a single paper's, mostly at room temperature, and other papers' can differ from it by 1 or 2%.", "A calculated cell leaves out zero-point and thermal expansion, unless its method names them.", "The starting structure is a measured one from the Crystallography Open Database, with 18 atoms in the primitive cell.", "A method without structure_from relaxed the crystal itself. Its time sums all of its runs on this crystal, with any search of magnetic orders. A method with structure_from starts from that ground state, whose runs its time leaves out, and so does one with relaxed_again_from, which then relaxes the crystal by its own method. Runs on elements and free atoms, which many crystals share, are mostly left out too. Machines differ, so like runs' times can differ severalfold. K-points are counted before symmetry."], "measured": [{"quantity": "volume", "value": 15.38, "conditions": "at an unlisted temperature", "source": "Kaduk et al., Journal of Research of the National Institute of Standards and Technology, 1999; COD 6000290"}, {"quantity": "a", "value": 6.91, "conditions": "at an unlisted temperature", "source": "Kaduk et al., Journal of Research of the National Institute of Standards and Technology, 1999; COD 6000290"}, {"quantity": "c", "value": 11.598, "conditions": "at an unlisted temperature", "source": "Kaduk et al., Journal of Research of the National Institute of Standards and Technology, 1999; COD 6000290"}], "calculated": {"the local density approximation": [{"method": "LDA", "program": "dft", "values": {"volume": 14.51, "a": 6.774, "c": 11.383}, "minus_measured": {"volume": -0.87, "a": -0.136, "c": -0.215}, "volume_above_measured_percent": -5.7, "vCPU_hours": 0.053, "longest_run": "LDA single point with band energies (18 atoms, 32 k-points, bands at 42 k-points): 14 s on 4 vCPUs (Intel Xeon)"}], "GGAs": [{"method": "BLYP", "program": "dft", "values": {"volume": 16.32, "a": 7.04, "c": 11.855}, "minus_measured": {"volume": 0.94, "a": 0.13, "c": 0.257}, "volume_above_measured_percent": 6.1, "vCPU_hours": 0.062, "longest_run": "BLYP single point with band energies (18 atoms, 32 k-points, bands at 42 k-points): 14 s on 4 vCPUs (Intel Xeon)"}, {"method": "PBE", "program": "dft", "values": {"volume": 15.65, "a": 6.94, "c": 11.697}, "minus_measured": {"volume": 0.27, "a": 0.03, "c": 0.099}, "volume_above_measured_percent": 1.7, "vCPU_hours": 0.06, "longest_run": "PBE single point with band energies (18 atoms, 32 k-points, bands at 42 k-points): 14 s on 4 vCPUs (Intel Xeon)"}, {"method": "PBEsol", "program": "dft", "values": {"volume": 14.95, "a": 6.837, "c": 11.515}, "minus_measured": {"volume": -0.43, "a": -0.073, "c": -0.083}, "volume_above_measured_percent": -2.8, "vCPU_hours": 0.056, "longest_run": "PBEsol single point (18 atoms, 32 k-points, spin-polarised): 11 s on 4 vCPUs (Intel Xeon)"}, {"method": "revPBE", "program": "dft", "values": {"volume": 16.02, "a": 6.992, "c": 11.794}, "minus_measured": {"volume": 0.64, "a": 0.082, "c": 0.196}, "volume_above_measured_percent": 4.1, "vCPU_hours": 0.054, "longest_run": "revPBE single point with band energies (18 atoms, 32 k-points, bands at 42 k-points): 14 s on 4 vCPUs (AMD EPYC)"}, {"method": "RPBE", "program": "dft", "values": {"volume": 16.16, "a": 7.013, "c": 11.83}, "minus_measured": {"volume": 0.78, "a": 0.103, "c": 0.232}, "volume_above_measured_percent": 5.1, "vCPU_hours": 0.059, "longest_run": "RPBE single point with band energies (18 atoms, 32 k-points, bands at 42 k-points): 14 s on 4 vCPUs (AMD EPYC)"}], "GGAs with dispersion forces": [{"method": "PBE+D3", "program": "dft", "values": {"volume": 15.26, "a": 6.881, "c": 11.6}, "minus_measured": {"volume": -0.12, "a": -0.029, "c": 0.002}, "volume_above_measured_percent": -0.8, "vCPU_hours": 0.062, "longest_run": "PBE+D3 single point (18 atoms, 144 k-points): 13 s on 4 vCPUs (Intel Xeon)"}, {"method": "revPBE+D3", "program": "dft", "values": {"volume": 15.28, "a": 6.884, "c": 11.611}, "minus_measured": {"volume": -0.1, "a": -0.026, "c": 0.013}, "volume_above_measured_percent": -0.6, "vCPU_hours": 0.059, "longest_run": "revPBE+D3 single point with band energies (18 atoms, 32 k-points, bands at 42 k-points): 14 s on 4 vCPUs (Intel Xeon)"}], "meta-GGAs": [{"method": "r²SCAN", "program": "dft", "values": {"volume": 15.35, "a": 6.905, "c": 11.588}, "minus_measured": {"volume": -0.03, "a": -0.005, "c": -0.01}, "volume_above_measured_percent": -0.2, "vCPU_hours": 0.076, "longest_run": "r²SCAN single point with band energies (18 atoms, 32 k-points, bands at 42 k-points): 16 s on 4 vCPUs (Intel Xeon)"}, {"method": "r²SCAN+D3", "program": "dft", "values": {"volume": 15.17, "a": 6.879, "c": 11.546}, "minus_measured": {"volume": -0.21, "a": -0.031, "c": -0.052}, "volume_above_measured_percent": -1.4, "vCPU_hours": 0.074, "longest_run": "r²SCAN+D3 single point with band energies (18 atoms, 32 k-points, bands at 42 k-points): 16 s on 4 vCPUs (Intel Xeon)"}, {"method": "r²SCAN+D4", "program": "dft", "values": {"volume": 15.22, "a": 6.886, "c": 11.558}, "minus_measured": {"volume": -0.16, "a": -0.024, "c": -0.04}, "volume_above_measured_percent": -1.0, "vCPU_hours": 0.069, "longest_run": "r²SCAN+D4 single point with band energies (18 atoms, 32 k-points, bands at 42 k-points): 16 s on 4 vCPUs (Intel Xeon)"}, {"method": "r²SCAN+rVV10", "program": "dft", "values": {"volume": 15.16, "a": 6.875, "c": 11.543}, "minus_measured": {"volume": -0.22, "a": -0.035, "c": -0.055}, "volume_above_measured_percent": -1.5, "vCPU_hours": 0.091, "longest_run": "r²SCAN+rVV10 relaxation (18 atoms, 32 k-points, 5 steps): 14 s on 4 vCPUs (Intel Xeon)"}], "hybrid functionals": [{"method": "B3LYP", "program": "dft", "values": {"volume": 15.88, "a": 6.983, "c": 11.725}, "minus_measured": {"volume": 0.5, "a": 0.073, "c": 0.127}, "volume_above_measured_percent": 3.2, "vCPU_hours": 0.56, "longest_run": "B3LYP relaxation (18 atoms, 16 k-points, 5 steps): 66 s on 16 vCPUs (Intel Xeon)"}, {"method": "HSE06", "program": "dft", "values": {"volume": 15.29, "a": 6.892, "c": 11.591}, "minus_measured": {"volume": -0.09, "a": -0.018, "c": -0.007}, "volume_above_measured_percent": -0.6, "vCPU_hours": 0.29, "longest_run": "HSE06 relaxation (18 atoms, 16 k-points, 5 steps): 26 s on 16 vCPUs (AMD EPYC)"}, {"method": "HSE06+D3", "program": "dft", "values": {"volume": 14.77, "a": 6.811, "c": 11.46}, "minus_measured": {"volume": -0.61, "a": -0.099, "c": -0.138}, "volume_above_measured_percent": -4.0, "vCPU_hours": 0.43, "longest_run": "HSE06 single point with band energies (18 atoms, 3×3×3 k-mesh, bands at 2 k-points): 36 s on 16 vCPUs (AMD EPYC)"}, {"method": "HSEsol", "program": "dft", "values": {"volume": 14.84, "a": 6.826, "c": 11.47}, "minus_measured": {"volume": -0.54, "a": -0.084, "c": -0.128}, "volume_above_measured_percent": -3.5, "vCPU_hours": 2.3, "longest_run": "HSEsol relaxation (18 atoms, 16 k-points, 6 steps): 7.4 min on 16 vCPUs (Intel Xeon)"}, {"method": "PBE0", "program": "dft", "values": {"volume": 15.29, "a": 6.892, "c": 11.589}, "minus_measured": {"volume": -0.09, "a": -0.018, "c": -0.009}, "volume_above_measured_percent": -0.6, "vCPU_hours": 0.45, "longest_run": "PBE0 relaxation (18 atoms, 16 k-points, 5 steps): 48 s on 16 vCPUs (AMD EPYC)"}, {"method": "r²SCAN0", "program": "dft", "values": {"volume": 15.17, "a": 6.881, "c": 11.539}, "minus_measured": {"volume": -0.21, "a": -0.029, "c": -0.059}, "volume_above_measured_percent": -1.4, "vCPU_hours": 0.35, "longest_run": "r²SCAN0 relaxation (18 atoms, 16 k-points, 5 steps): 44 s on 16 vCPUs (AMD EPYC)"}, {"method": "r²SCANh", "program": "dft", "values": {"volume": 15.28, "a": 6.895, "c": 11.568}, "minus_measured": {"volume": -0.1, "a": -0.015, "c": -0.03}, "volume_above_measured_percent": -0.7, "vCPU_hours": 0.26, "longest_run": "r²SCANh relaxation (18 atoms, 16 k-points, 5 steps): 22 s on 16 vCPUs (AMD EPYC)"}]}}